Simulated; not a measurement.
{"formula": "BiTeCl", "space_group": "P6_3mc", "property": "formation and cohesive energy", "units": {"formation energy": "eV per atom", "cohesive energy": "eV per atom"}, "notes": ["A measured enthalpy of formation is usually for about 298 K, and from the elements in their standard states. It includes zero-point motion and the heat that the compound and its elements take up from 0 K, which a calculated formation energy leaves out.", "The starting structure is a calculated one from the Materials Project, with 6 atoms in the primitive cell.", "A method without structure_from relaxed the crystal itself. Its time sums all of its runs on this crystal, with any search of magnetic orders. A method with structure_from starts from that ground state, whose runs its time leaves out, and so does one with relaxed_again_from, which then relaxes the crystal by its own method. Runs on elements and free atoms, which many crystals share, are mostly left out too. Machines differ, so like runs' times can differ severalfold. K-points are counted before symmetry."], "caution": "Some of these results are doubtful; see the notes after them.", "measured": [{"quantity": "enthalpy of formation", "value": -0.571, "conditions": "give or take 0.023, at 298 K, from vapour pressures, taken here to be of the form with space group P6_3mc", "source": "Petasch et al., Zeitschrift für Naturforschung B, 1999"}, {"quantity": "cohesive energy", "value": 2.43, "conditions": "as an enthalpy, which we made from the first enthalpy of formation above and the elements' measured enthalpies of atomisation at 298 K", "source": "for the elements, Li, A Compendium of Geochemistry, 2000, Table I-2, mostly from the NBS tables of 1982; Grønvold et al., The Actinide Chalcogenides, 1984, as quoted by Chandrasekharaiah and Margrave, J. Phys. Chem. Ref. Data 23, 499, 1994; Cox et al., CODATA Key Values for Thermodynamics, 1989", "remark": "Vibrations, and the free atoms' spin–orbit coupling, usually put such a value below the cohesive energy that is calculated without them, most of all with light or with heavy elements."}], "calculated": {"the local density approximation": [{"method": "LDA", "program": "our DFT code", "notes": ["Its PAW files were made for PBE, and in tests two programs' LDA formation energies typically differed by 0.01 eV per atom, and by 0.02 in oxides."], "values": {"formation energy": -0.654}, "minus_measured": {"formation energy": -0.083}, "vCPU_hours": 0.067, "longest_run": "Our DFT code, LDA relaxation (6 atoms, 54 k-points, 8 steps): 20 s on 4 vCPUs (AMD EPYC)"}], "GGAs": [{"method": "BLYP", "program": "our DFT code", "caution": "Some of these results are doubtful; see the notes after them.", "values": {"formation energy": -0.631}, "minus_measured": {"formation energy": -0.06}, "vCPU_hours": 0.13, "longest_run": "Our DFT code, BLYP relaxation (6 atoms, 54 k-points, 18 steps): 31 s on 4 vCPUs (AMD EPYC)", "notes_on_the_results": {"notes": ["Its relaxation moved far from the starting structure, so its bonding may differ from the real crystal's."]}}, {"method": "PBE", "program": "VASP 6.6.1", "values": {"formation energy": -0.617}, "minus_measured": {"formation energy": -0.046}}, {"method": "PBE", "program": "our DFT code", "values": {"formation energy": -0.626}, "minus_measured": {"formation energy": -0.055}, "vCPU_hours": 0.072, "longest_run": "Our DFT code, PBE single point with band energies (6 atoms, 54 k-points, bands at 47 k-points): 19 s on 4 vCPUs (AMD EPYC)"}, {"method": "PBEsol", "program": "our DFT code", "values": {"formation energy": -0.603}, "minus_measured": {"formation energy": -0.032}, "vCPU_hours": 0.088, "longest_run": "Our DFT code, PBEsol relaxation (6 atoms, 243 k-points, 6 steps): 34 s on 4 vCPUs (AMD EPYC)"}, {"method": "PBEsol", "program": "VASP 6.6.1", "values": {"formation energy": -0.593}, "minus_measured": {"formation energy": -0.022}}, {"method": "revPBE", "program": "our DFT code", "caution": "Some of these results are doubtful; see the notes after them.", "values": {"formation energy": -0.619}, "minus_measured": {"formation energy": -0.048}, "vCPU_hours": 0.11, "longest_run": "Our DFT code, revPBE relaxation (6 atoms, 54 k-points, 13 steps): 39 s on 4 vCPUs (AMD EPYC)", "notes_on_the_results": {"notes": ["Its relaxation moved far from the starting structure, so its bonding may differ from the real crystal's."]}}, {"method": "RPBE", "program": "our DFT code", "caution": "Some of these results are doubtful; see the notes after them.", "values": {"formation energy": -0.623}, "minus_measured": {"formation energy": -0.052}, "vCPU_hours": 0.12, "longest_run": "Our DFT code, RPBE single point with band energies (6 atoms, 54 k-points, bands at 47 k-points): 23 s on 4 vCPUs (AMD EPYC)"}], "GGAs with dispersion forces": [{"method": "BEEF-vdW", "program": "VASP 6.6.1", "values": {"formation energy": -0.679}, "minus_measured": {"formation energy": -0.108}}, {"method": "optB86b-vdW", "program": "VASP 6.6.1", "values": {"formation energy": -0.668}, "minus_measured": {"formation energy": -0.097}}, {"method": "optB88-vdW", "program": "VASP 6.6.1", "values": {"formation energy": -0.689}, "minus_measured": {"formation energy": -0.118}}, {"method": "PBE+D3", "program": "our DFT code", "values": {"formation energy": -0.641}, "minus_measured": {"formation energy": -0.07}, "vCPU_hours": 0.06, "longest_run": "Our DFT code, PBE+D3 relaxation (6 atoms, 243 k-points, 5 steps): 14 s on 4 vCPUs (AMD EPYC)"}, {"method": "rev-vdW-DF2", "program": "VASP 6.6.1", "values": {"formation energy": -0.652}, "minus_measured": {"formation energy": -0.081}}, {"method": "revPBE+D3", "program": "our DFT code", "values": {"formation energy": -0.633}, "minus_measured": {"formation energy": -0.062}, "vCPU_hours": 0.062, "longest_run": "Our DFT code, revPBE+D3 relaxation (6 atoms, 243 k-points, 5 steps): 14 s on 4 vCPUs (AMD EPYC)"}, {"method": "rVV10", "program": "VASP 6.6.1", "values": {"formation energy": -0.677}, "minus_measured": {"formation energy": -0.106}}, {"method": "vdW-DF-cx", "program": "VASP 6.6.1", "values": {"formation energy": -0.638}, "minus_measured": {"formation energy": -0.067}}, {"method": "vdW-DF2", "program": "VASP 6.6.1", "values": {"formation energy": -0.704}, "minus_measured": {"formation energy": -0.133}}, {"method": "vdW-DF3-opt2", "program": "VASP 6.6.1", "values": {"formation energy": -0.661}, "minus_measured": {"formation energy": -0.09}}], "meta-GGAs": [{"method": "LAK", "program": "VASP 6.6.1", "values": {"formation energy": -0.711}, "minus_measured": {"formation energy": -0.14}}, {"method": "MS2", "program": "VASP 6.6.1", "values": {"formation energy": -0.595}, "minus_measured": {"formation energy": -0.024}}, {"method": "revTPSS", "program": "VASP 6.6.1", "notes": ["In our tests this functional took one or more elements, which it isn't run on, to energies that seem too low by over 0.1 eV per atom. A compound could do the same."], "values": {"formation energy": -0.609}, "minus_measured": {"formation energy": -0.038}}, {"method": "r²SCAN", "program": "our DFT code", "values": {"formation energy": -0.696, "cohesive energy": 2.65}, "minus_measured": {"formation energy": -0.125, "cohesive energy": 0.22}, "vCPU_hours": 0.069, "longest_run": "Our DFT code, r²SCAN relaxation (6 atoms, 243 k-points, 4 steps): 16 s on 4 vCPUs (AMD EPYC)"}, {"method": "r²SCAN", "program": "VASP 6.6.1", "values": {"formation energy": -0.692, "cohesive energy": 2.63}, "minus_measured": {"formation energy": -0.121, "cohesive energy": 0.2}}, {"method": "r²SCAN", "program": "ABINIT 10.8.3", "values": {"formation energy": -0.698}, "minus_measured": {"formation energy": -0.127}}, {"method": "r²SCAN+D3", "program": "our DFT code", "values": {"formation energy": -0.713}, "minus_measured": {"formation energy": -0.142}, "vCPU_hours": 0.084, "longest_run": "Our DFT code, r²SCAN+D3 single point (6 atoms, 54 k-points, spin-polarised): 17 s on 4 vCPUs (AMD EPYC)"}, {"method": "r²SCAN+D4", "program": "our DFT code", "values": {"formation energy": -0.715}, "minus_measured": {"formation energy": -0.144}, "vCPU_hours": 0.071, "longest_run": "Our DFT code, r²SCAN+D4 relaxation (6 atoms, 243 k-points, 4 steps): 14 s on 4 vCPUs (AMD EPYC)"}, {"method": "r²SCAN+rVV10", "program": "our DFT code", "values": {"formation energy": -0.718, "cohesive energy": 2.84}, "minus_measured": {"formation energy": -0.147, "cohesive energy": 0.41}, "vCPU_hours": 0.16, "longest_run": "Our DFT code, r²SCAN+rVV10 relaxation (6 atoms, 243 k-points, 5 steps): 48 s on 4 vCPUs (Intel Xeon)"}, {"method": "r²SCAN-L", "program": "VASP 6.6.1", "notes": ["In our tests this functional took one or more elements, which it isn't run on, to energies that seem too low by over 0.1 eV per atom. A compound could do the same."], "values": {"formation energy": -0.697}, "minus_measured": {"formation energy": -0.126}}, {"method": "SCAN", "program": "VASP 6.6.1", "values": {"formation energy": -0.594}, "minus_measured": {"formation energy": -0.023}}, {"method": "r²SCAN+rVV10, corrected for spin–orbit coupling", "program": "our DFT code", "structure_from": "r²SCAN+rVV10", "spin_orbit_shift_from": {"formation energy": "r²SCAN+rVV10+SOC in our DFT code"}, "values": {"formation energy": -0.641}, "minus_measured": {"formation energy": -0.07}, "vCPU_hours": 0.054, "longest_run": "Our DFT code, r²SCAN+rVV10+SOC single point with band energies (6 atoms, 50 k-points, bands at 10 k-points): 25 s on 4 vCPUs (Intel Xeon)"}, {"method": "r²SCAN, corrected for spin–orbit coupling", "program": "our DFT code", "structure_from": "r²SCAN", "spin_orbit_shift_from": {"formation energy": "r²SCAN+SOC in our DFT code"}, "values": {"formation energy": -0.616}, "minus_measured": {"formation energy": -0.045}, "vCPU_hours": 0.044, "longest_run": "Our DFT code, r²SCAN+SOC single point with band energies (6 atoms, 50 k-points, bands at 10 k-points): 12 s on 4 vCPUs (AMD EPYC)"}], "hybrid functionals": [{"method": "B3LYP", "program": "our DFT code", "caution": "Some of these results are doubtful; see the notes after them.", "values": {"formation energy": -0.633}, "minus_measured": {"formation energy": -0.062}, "vCPU_hours": 0.58, "longest_run": "Our DFT code, B3LYP relaxation (6 atoms, 50 k-points, 10 steps): 47 s on 16 vCPUs (AMD EPYC)"}, {"method": "HSE06", "program": "our DFT code", "values": {"formation energy": -0.631}, "minus_measured": {"formation energy": -0.06}, "vCPU_hours": 0.53, "longest_run": "Our DFT code, HSE06 relaxation (6 atoms, 50 k-points, 8 steps): 64 s on 16 vCPUs (Intel Xeon)"}, {"method": "HSE06", "program": "VASP 6.6.1", "values": {"formation energy": -0.624}, "minus_measured": {"formation energy": -0.053}}, {"method": "HSE06+D3", "program": "our DFT code", "values": {"formation energy": -0.638}, "minus_measured": {"formation energy": -0.067}, "vCPU_hours": 0.55, "longest_run": "Our DFT code, r²SCAN+rVV10 relaxation (6 atoms, 243 k-points, 5 steps): 48 s on 4 vCPUs (Intel Xeon)"}, {"method": "HSEsol", "program": "our DFT code", "values": {"formation energy": -0.621}, "minus_measured": {"formation energy": -0.05}, "vCPU_hours": 1.5, "longest_run": "Our DFT code, HSEsol relaxation (6 atoms, 50 k-points, 7 steps): 4.8 min on 16 vCPUs (Intel Xeon)"}, {"method": "PBE0", "program": "our DFT code", "values": {"formation energy": -0.638}, "minus_measured": {"formation energy": -0.067}, "vCPU_hours": 0.47, "longest_run": "Our DFT code, PBE0 single point with band energies (6 atoms, 54 k-points, bands at 1 k-point): 49 s on 16 vCPUs (Intel Xeon)"}, {"method": "r²SCAN0", "program": "our DFT code", "values": {"formation energy": -0.675}, "minus_measured": {"formation energy": -0.104}, "vCPU_hours": 0.41, "longest_run": "Our DFT code, r²SCAN0 relaxation (6 atoms, 50 k-points, 5 steps): 49 s on 16 vCPUs (Intel Xeon)"}, {"method": "r²SCANh", "program": "our DFT code", "values": {"formation energy": -0.689}, "minus_measured": {"formation energy": -0.118}, "vCPU_hours": 0.34, "longest_run": "Our DFT code, r²SCANh single point with band energies (6 atoms, 54 k-points, bands at 1 k-point): 25 s on 16 vCPUs (Intel Xeon)"}, {"method": "HSE06, corrected for spin–orbit coupling", "program": "our DFT code", "structure_from": "HSE06", "spin_orbit_shift_from": {"formation energy": "r²SCAN+SOC in our DFT code"}, "values": {"formation energy": -0.548}, "minus_measured": {"formation energy": 0.023}, "vCPU_hours": 0.51, "longest_run": "Our DFT code, HSE06+SOC single point with band energies (6 atoms, 32 k-points, bands at 3 k-points): 1.7 min on 16 vCPUs (AMD EPYC)"}]}, "without_a_value": [{"methods": ["AM05 in VASP"], "why": "It ran, and gave no value of this that we count. Its report says: Elemental Cl couldn't be calculated in AM05, so there is no formation energy."}, {"methods": ["OFR2 in VASP"], "why": "Our set-up doesn't run it."}], "notes_on_the_results": {"notes_on_several_methods": [{"methods": ["BLYP", "revPBE", "RPBE", "B3LYP"], "note": "Its layers, chains or molecules are all but unbound in this functional, so its volume probably depends on where the relaxation stopped."}]}}